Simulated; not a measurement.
{"formula": "WSe2", "space_group": "P6_3/mmc", "property": "optical phonons", "units": {"highest phonon at Γ without LO–TO splitting": "cm⁻¹"}, "notes": ["A measured frequency includes anharmonicity, which a harmonic one leaves out, and a mode that the measurement doesn't see can lie higher.", "The starting structure is a measured one from the Crystallography Open Database, with 6 atoms in the primitive cell.", "The ground states with a U are in PBE+U (U = 6.2 eV on W).", "A method without structure_from relaxed the crystal itself. Its time sums all of its runs on this crystal, with any search of magnetic orders. A method with structure_from starts from that ground state, whose runs its time leaves out, and so does one with relaxed_again_from, which then relaxes the crystal by its own method. Runs on elements and free atoms, which many crystals share, are mostly left out too. Machines differ, so like runs' times can differ severalfold. K-points are counted before symmetry."], "caution": "Some of these results are doubtful; see the notes after them.", "measured": [{"quantity": "highest zone-centre phonon that isn't an LO mode", "value": 310, "conditions": "roughly, by Raman scattering, on a bulk crystal", "source": "Luo et al., Physical Review B, 2013"}], "calculated": {"learned potentials": [{"method": "PET-MAD, harmonic, on a structure that the potential relaxed and DFT didn't", "program": "the learned potential PET-MAD", "relaxed_again_from": "r²SCAN+rVV10", "calculation": "harmonic phonons in a learned potential", "notes": ["PET-MAD learned no dispersion forces, so the low modes that move whole layers, chains or molecules are unsure."], "values": {"highest phonon at Γ without LO–TO splitting": 312}, "minus_measured": {"highest phonon at Γ without LO–TO splitting": 2}, "vCPU_hours": 0.03, "longest_run": "phonopy, phonon spectrum and thermal properties from given force constants (6 atoms): 1 s on 4 vCPUs (Intel Xeon)"}, {"method": "PET-OMAD, harmonic, on a structure that the potential relaxed and DFT didn't", "program": "the learned potential PET-OMAD", "relaxed_again_from": "r²SCAN+rVV10", "calculation": "harmonic phonons in a learned potential", "notes": ["PET-OMAD learned no dispersion forces, so the low modes that move whole layers, chains or molecules are unsure."], "values": {"highest phonon at Γ without LO–TO splitting": 304}, "minus_measured": {"highest phonon at Γ without LO–TO splitting": -6}, "vCPU_hours": 0.026, "longest_run": "phonopy, phonon spectrum and thermal properties from given force constants (6 atoms): 2 s on 4 vCPUs (Intel Xeon)"}, {"method": "PET-OMat, harmonic, on a structure that the potential relaxed and DFT didn't", "program": "the learned potential PET-OMat", "relaxed_again_from": "r²SCAN+rVV10", "calculation": "harmonic phonons in a learned potential", "notes": ["PET-OMat learned no dispersion forces, so the low modes that move whole layers, chains or molecules are unsure."], "caution": "Some of these results are doubtful; see the notes after them.", "values": {"highest phonon at Γ without LO–TO splitting": 299}, "minus_measured": {"highest phonon at Γ without LO–TO splitting": -11}, "vCPU_hours": 0.026, "longest_run": "phonopy, phonon spectrum and thermal properties from given force constants (6 atoms): 1 s on 4 vCPUs (Intel Xeon)", "notes_on_the_results": {"notes": ["Stability: there are imaginary modes at 2 of the 8 wavevectors that were calculated.", "With every imaginary mode, which is 0.1% of all, taken as a real one of the same size, the sums over the zone give a mean frequency of 181 cm⁻¹, a zero-point energy of 33.7 meV per atom, and at 298 K an entropy of 32.0 and a heat capacity of 23.2 J/(K·mol of atoms)."]}}], "the local density approximation": [{"method": "LDA", "program": "our DFT code", "structure_from": "LDA", "calculation": "lattice dynamics at Γ", "values": {"highest phonon at Γ without LO–TO splitting": 310}, "minus_measured": {"highest phonon at Γ without LO–TO splitting": 0}, "vCPU_hours": 0.024, "longest_run": "Our DFT code, LDA DFPT Γ-point phonons with their ground state (6 atoms, 243 k-points): 22 s on 4 vCPUs (AMD EPYC)"}], "GGAs": [{"method": "AM05", "program": "VASP 6.6.1", "structure_from": "AM05", "calculation": "lattice dynamics at Γ", "caution": "Some of these results are doubtful; see the notes after them.", "values": {"highest phonon at Γ without LO–TO splitting": 311}, "minus_measured": {"highest phonon at Γ without LO–TO splitting": 1}}, {"method": "BLYP", "program": "our DFT code", "structure_from": "BLYP", "calculation": "lattice dynamics at Γ", "caution": "Some of these results are doubtful; see the notes after them.", "values": {"highest phonon at Γ without LO–TO splitting": 281}, "minus_measured": {"highest phonon at Γ without LO–TO splitting": -29}, "vCPU_hours": 0.24, "longest_run": "Our DFT code, BLYP DFPT Γ-point phonons with their ground state (6 atoms, 162 k-points, cell with vacuum): 27 s on 16 vCPUs (AMD EPYC)"}, {"method": "PBE", "program": "our DFT code", "structure_from": "PBE", "calculation": "lattice dynamics at Γ", "caution": "Some of these results are doubtful; see the notes after them.", "values": {"highest phonon at Γ without LO–TO splitting": 299}, "minus_measured": {"highest phonon at Γ without LO–TO splitting": -11}, "vCPU_hours": 0.021, "longest_run": "Our DFT code, PBE DFPT Γ-point phonons with their ground state (6 atoms, 128 k-points): 19 s on 4 vCPUs (AMD EPYC)"}, {"method": "PBEsol", "program": "our DFT code", "structure_from": "PBEsol", "calculation": "lattice dynamics at Γ", "caution": "Some of these results are doubtful; see the notes after them.", "values": {"highest phonon at Γ without LO–TO splitting": 306}, "minus_measured": {"highest phonon at Γ without LO–TO splitting": -4}, "vCPU_hours": 0.019, "longest_run": "Our DFT code, PBEsol DFPT Γ-point phonons with their ground state (6 atoms, 128 k-points): 17 s on 4 vCPUs (AMD EPYC)"}, {"method": "PBEsol, harmonic, on the crystal relaxed again in that", "program": "our DFT code", "relaxed_again_from": "r²SCAN+rVV10", "calculation": "harmonic phonons", "values": {"highest phonon at Γ without LO–TO splitting": 306}, "minus_measured": {"highest phonon at Γ without LO–TO splitting": -4}, "vCPU_hours": 4.6, "longest_run": "Our DFT code, PBEsol single point (24 atoms, 144 k-points): 1.9 min on 16 vCPUs (Intel Xeon)", "notes_on_the_results": {"notes": ["The crystal was first relaxed again in that method, from 20.67 to 20.42 Å³ per atom. That method has no dispersion forces, so the low modes that move whole layers, chains or molecules are unsure."]}}, {"method": "revPBE", "program": "our DFT code", "structure_from": "revPBE", "calculation": "lattice dynamics at Γ", "caution": "Some of these results are doubtful; see the notes after them.", "values": {"highest phonon at Γ without LO–TO splitting": 296}, "minus_measured": {"highest phonon at Γ without LO–TO splitting": -14}, "vCPU_hours": 0.12, "longest_run": "Our DFT code, revPBE DFPT Γ-point phonons with their ground state (6 atoms, 162 k-points): 30 s on 4 vCPUs (AMD EPYC)"}, {"method": "RPBE", "program": "our DFT code", "structure_from": "RPBE", "calculation": "lattice dynamics at Γ", "caution": "Some of these results are doubtful; see the notes after them.", "values": {"highest phonon at Γ without LO–TO splitting": 294}, "minus_measured": {"highest phonon at Γ without LO–TO splitting": -16}, "vCPU_hours": 0.11, "longest_run": "Our DFT code, RPBE DFPT Γ-point phonons with their ground state (6 atoms, 162 k-points): 26 s on 4 vCPUs (AMD EPYC)"}], "GGAs with dispersion forces": [{"method": "BEEF-vdW", "program": "VASP 6.6.1", "structure_from": "BEEF-vdW", "calculation": "lattice dynamics at Γ", "caution": "Some of these results are doubtful; see the notes after them.", "values": {"highest phonon at Γ without LO–TO splitting": 296}, "minus_measured": {"highest phonon at Γ without LO–TO splitting": -14}}, {"method": "optB86b-vdW", "program": "VASP 6.6.1", "structure_from": "optB86b-vdW", "calculation": "lattice dynamics at Γ", "values": {"highest phonon at Γ without LO–TO splitting": 301}, "minus_measured": {"highest phonon at Γ without LO–TO splitting": -9}}, {"method": "optB88-vdW", "program": "VASP 6.6.1", "structure_from": "optB88-vdW", "calculation": "lattice dynamics at Γ", "values": {"highest phonon at Γ without LO–TO splitting": 295}, "minus_measured": {"highest phonon at Γ without LO–TO splitting": -15}}, {"method": "PBE+D3", "program": "our DFT code", "structure_from": "PBE+D3", "calculation": "lattice dynamics at Γ", "values": {"highest phonon at Γ without LO–TO splitting": 306}, "minus_measured": {"highest phonon at Γ without LO–TO splitting": -4}, "vCPU_hours": 0.02, "longest_run": "Our DFT code, PBE+D3 DFPT Γ-point phonons with their ground state (6 atoms, 192 k-points): 18 s on 4 vCPUs (AMD EPYC)"}, {"method": "rev-vdW-DF2", "program": "VASP 6.6.1", "structure_from": "rev-vdW-DF2", "calculation": "lattice dynamics at Γ", "values": {"highest phonon at Γ without LO–TO splitting": 300}, "minus_measured": {"highest phonon at Γ without LO–TO splitting": -10}}, {"method": "revPBE+D3", "program": "our DFT code", "structure_from": "revPBE+D3", "calculation": "lattice dynamics at Γ", "values": {"highest phonon at Γ without LO–TO splitting": 311}, "minus_measured": {"highest phonon at Γ without LO–TO splitting": 1}, "vCPU_hours": 0.02, "longest_run": "Our DFT code, revPBE+D3 DFPT Γ-point phonons with their ground state (6 atoms, 192 k-points): 18 s on 4 vCPUs (AMD EPYC)"}, {"method": "rVV10", "program": "VASP 6.6.1", "structure_from": "rVV10", "calculation": "lattice dynamics at Γ", "values": {"highest phonon at Γ without LO–TO splitting": 289}, "minus_measured": {"highest phonon at Γ without LO–TO splitting": -21}}, {"method": "vdW-DF-cx", "program": "VASP 6.6.1", "structure_from": "vdW-DF-cx", "calculation": "lattice dynamics at Γ", "values": {"highest phonon at Γ without LO–TO splitting": 304}, "minus_measured": {"highest phonon at Γ without LO–TO splitting": -6}}, {"method": "vdW-DF2", "program": "VASP 6.6.1", "structure_from": "vdW-DF2", "calculation": "lattice dynamics at Γ", "caution": "Some of these results are doubtful; see the notes after them.", "values": {"highest phonon at Γ without LO–TO splitting": 273}, "minus_measured": {"highest phonon at Γ without LO–TO splitting": -37}}, {"method": "vdW-DF3-opt2", "program": "VASP 6.6.1", "structure_from": "vdW-DF3-opt2", "calculation": "lattice dynamics at Γ", "values": {"highest phonon at Γ without LO–TO splitting": 301}, "minus_measured": {"highest phonon at Γ without LO–TO splitting": -9}}], "meta-GGAs": [{"method": "LAK", "program": "VASP 6.6.1", "structure_from": "LAK", "calculation": "lattice dynamics at Γ", "caution": "Some of these results are doubtful; see the notes after them.", "values": {"highest phonon at Γ without LO–TO splitting": 305}, "minus_measured": {"highest phonon at Γ without LO–TO splitting": -5}}, {"method": "MS2", "program": "VASP 6.6.1", "structure_from": "MS2", "calculation": "lattice dynamics at Γ", "caution": "Some of these results are doubtful; see the notes after them.", "values": {"highest phonon at Γ without LO–TO splitting": 314}, "minus_measured": {"highest phonon at Γ without LO–TO splitting": 4}}, {"method": "OFR2", "program": "VASP 6.6.1", "structure_from": "OFR2", "calculation": "lattice dynamics at Γ", "caution": "Some of these results are doubtful; see the notes after them.", "values": {"highest phonon at Γ without LO–TO splitting": 306}, "minus_measured": {"highest phonon at Γ without LO–TO splitting": -4}}, {"method": "revTPSS", "program": "VASP 6.6.1", "structure_from": "revTPSS", "calculation": "lattice dynamics at Γ", "caution": "Some of these results are doubtful; see the notes after them.", "values": {"highest phonon at Γ without LO–TO splitting": 309}, "minus_measured": {"highest phonon at Γ without LO–TO splitting": -1}}, {"method": "r²SCAN", "program": "our DFT code", "structure_from": "r²SCAN", "calculation": "lattice dynamics at Γ", "caution": "Some of these results are doubtful; see the notes after them.", "values": {"highest phonon at Γ without LO–TO splitting": 308}, "minus_measured": {"highest phonon at Γ without LO–TO splitting": -2}, "vCPU_hours": 0.03, "longest_run": "Our DFT code, r²SCAN DFPT Γ-point phonons with their ground state (6 atoms, 128 k-points): 27 s on 4 vCPUs (AMD EPYC)"}, {"method": "r²SCAN+D3", "program": "our DFT code", "structure_from": "r²SCAN+D3", "calculation": "lattice dynamics at Γ", "values": {"highest phonon at Γ without LO–TO splitting": 311}, "minus_measured": {"highest phonon at Γ without LO–TO splitting": 1}, "vCPU_hours": 0.029, "longest_run": "Our DFT code, r²SCAN+D3 DFPT Γ-point phonons with their ground state (6 atoms, 128 k-points): 26 s on 4 vCPUs (AMD EPYC)"}, {"method": "r²SCAN+D4", "program": "our DFT code", "structure_from": "r²SCAN+D4", "calculation": "lattice dynamics at Γ", "values": {"highest phonon at Γ without LO–TO splitting": 310}, "minus_measured": {"highest phonon at Γ without LO–TO splitting": 0}, "vCPU_hours": 0.06, "longest_run": "Our DFT code, r²SCAN+D4 finite-difference Γ-point phonons with their ground state (6 atoms, 128 k-points): 54 s on 4 vCPUs (Intel Xeon)"}, {"method": "r²SCAN+rVV10", "program": "our DFT code", "structure_from": "r²SCAN+rVV10", "calculation": "lattice dynamics at Γ", "values": {"highest phonon at Γ without LO–TO splitting": 310}, "minus_measured": {"highest phonon at Γ without LO–TO splitting": 0}, "vCPU_hours": 0.12, "longest_run": "Our DFT code, r²SCAN+rVV10 finite-difference Γ-point phonons with their ground state (6 atoms, 128 k-points): 27 s on 16 vCPUs (Intel Xeon)"}, {"method": "r²SCAN+rVV10, harmonic", "program": "our DFT code", "structure_from": "r²SCAN+rVV10", "calculation": "harmonic phonons", "values": {"highest phonon at Γ without LO–TO splitting": 310}, "minus_measured": {"highest phonon at Γ without LO–TO splitting": 0}, "vCPU_hours": 2.3, "longest_run": "Our DFT code, r²SCAN+rVV10 single point (12 atoms, 200 k-points): 1.9 min on 16 vCPUs (Intel Xeon)"}, {"method": "r²SCAN-L", "program": "VASP 6.6.1", "structure_from": "r²SCAN-L", "calculation": "lattice dynamics at Γ", "caution": "Some of these results are doubtful; see the notes after them.", "values": {"highest phonon at Γ without LO–TO splitting": 300}, "minus_measured": {"highest phonon at Γ without LO–TO splitting": -10}}, {"method": "SCAN", "program": "VASP 6.6.1", "structure_from": "SCAN", "calculation": "lattice dynamics at Γ", "caution": "Some of these results are doubtful; see the notes after them.", "values": {"highest phonon at Γ without LO–TO splitting": 310}, "minus_measured": {"highest phonon at Γ without LO–TO splitting": 0}}], "functionals with a Hubbard U": [{"method": "PBE+U", "program": "our DFT code", "structure_from": "PBE+U", "calculation": "lattice dynamics at Γ", "caution": "Some of these results are doubtful; see the notes after them.", "values": {"highest phonon at Γ without LO–TO splitting": 300}, "minus_measured": {"highest phonon at Γ without LO–TO splitting": -10}, "vCPU_hours": 0.56, "longest_run": "Our DFT code, PBE+U DFPT Γ-point phonons with their ground state (6 atoms, 1,200 k-points): 84 s on 16 vCPUs (AMD EPYC)"}], "hybrid functionals": [{"method": "B3LYP", "program": "our DFT code", "structure_from": "B3LYP", "calculation": "lattice dynamics at Γ", "notes": ["The force constants come from a coarser k-mesh than usual, and are corrected by the change that r²SCAN shows between the two."], "caution": "Some of these results are doubtful; see the notes after them.", "values": {"highest phonon at Γ without LO–TO splitting": 302}, "minus_measured": {"highest phonon at Γ without LO–TO splitting": -8}, "vCPU_hours": 1.6, "longest_run": "Our DFT code, B3LYP DFPT Γ-point phonons with their ground state (6 atoms, 98 k-points): 2.6 min on 32 vCPUs (AMD EPYC)"}, {"method": "HSE06", "program": "our DFT code", "structure_from": "HSE06", "calculation": "lattice dynamics at Γ", "caution": "Some of these results are doubtful; see the notes after them.", "values": {"highest phonon at Γ without LO–TO splitting": 319}, "minus_measured": {"highest phonon at Γ without LO–TO splitting": 9}, "vCPU_hours": 1.4, "longest_run": "Our DFT code, HSE06 DFPT Γ-point phonons with their ground state (6 atoms, 128 k-points): 2.7 min on 32 vCPUs (Intel Xeon)"}, {"method": "HSE06+D3", "program": "our DFT code", "structure_from": "HSE06+D3", "calculation": "lattice dynamics at Γ", "notes": ["The force constants come from a coarser k-mesh than usual, and are corrected by the change that r²SCAN shows between the two."], "values": {"highest phonon at Γ without LO–TO splitting": 329}, "minus_measured": {"highest phonon at Γ without LO–TO splitting": 19}, "vCPU_hours": 1.1, "longest_run": "Our DFT code, HSE06+D3 DFPT Γ-point phonons with their ground state (6 atoms, 128 k-points): 3.8 min on 16 vCPUs (Intel Xeon)"}, {"method": "HSEsol", "program": "our DFT code", "structure_from": "HSEsol", "calculation": "lattice dynamics at Γ", "caution": "Some of these results are doubtful; see the notes after them.", "values": {"highest phonon at Γ without LO–TO splitting": 324}, "minus_measured": {"highest phonon at Γ without LO–TO splitting": 14}, "vCPU_hours": 0.89, "longest_run": "Our DFT code, HSEsol DFPT Γ-point phonons with their ground state (6 atoms, 128 k-points): 3.4 min on 16 vCPUs (AMD EPYC)"}, {"method": "PBE0", "program": "our DFT code", "structure_from": "PBE0", "calculation": "lattice dynamics at Γ", "caution": "Some of these results are doubtful; see the notes after them.", "values": {"highest phonon at Γ without LO–TO splitting": 321}, "minus_measured": {"highest phonon at Γ without LO–TO splitting": 11}, "vCPU_hours": 0.79, "longest_run": "Our DFT code, PBE0 DFPT Γ-point phonons with their ground state (6 atoms, 128 k-points): 89 s on 32 vCPUs (AMD EPYC)"}, {"method": "r²SCAN0", "program": "our DFT code", "structure_from": "r²SCAN0", "calculation": "lattice dynamics at Γ", "caution": "Some of these results are doubtful; see the notes after them.", "values": {"highest phonon at Γ without LO–TO splitting": 325}, "minus_measured": {"highest phonon at Γ without LO–TO splitting": 15}, "vCPU_hours": 0.78, "longest_run": "Our DFT code, r²SCAN0 DFPT Γ-point phonons with their ground state (6 atoms, 128 k-points): 88 s on 32 vCPUs (AMD EPYC)"}, {"method": "r²SCANh", "program": "our DFT code", "structure_from": "r²SCANh", "calculation": "lattice dynamics at Γ", "caution": "Some of these results are doubtful; see the notes after them.", "values": {"highest phonon at Γ without LO–TO splitting": 315}, "minus_measured": {"highest phonon at Γ without LO–TO splitting": 5}, "vCPU_hours": 1.3, "longest_run": "Our DFT code, r²SCANh DFPT Γ-point phonons with their ground state (6 atoms, 128 k-points): 2.5 min on 32 vCPUs (Intel Xeon)"}]}, "notes_on_the_results": {"notes_on_several_methods": [{"methods": ["AM05", "BLYP", "revPBE", "RPBE", "B3LYP"], "note": "Its relaxation moved far from the starting structure, so its bonding may differ from the real crystal's."}, {"methods": ["AM05", "BLYP", "PBE", "PBEsol", "revPBE", "RPBE", "BEEF-vdW", "vdW-DF2", "LAK", "MS2", "OFR2", "revTPSS", "r²SCAN", "r²SCAN-L", "SCAN", "PBE+U", "B3LYP", "HSE06", "HSEsol", "PBE0", "r²SCAN0", "r²SCANh"], "note": "The lowest frequency is too near zero to tell whether the crystal would distort, since for such a vibration a real one under 20 cm⁻¹ can't be told from an imaginary one."}, {"methods": ["AM05", "BLYP", "PBE", "revPBE", "RPBE", "PBE+U", "B3LYP"], "note": "Its layers, chains or molecules are all but unbound in this functional, so its volume probably depends on where the relaxation stopped."}]}}